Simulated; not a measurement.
{"formula": "ZnSb2O6", "space_group": "P4_2/mnm", "property": "cell", "units": {"volume": "Å³ per atom", "a": "Å", "c": "Å"}, "notes": ["The measured volume is a single paper's, mostly at room temperature, and other papers' can differ from it by 1 or 2%.", "A calculated cell leaves out zero-point and thermal expansion, unless its method names them.", "The starting structure is a measured one from the Crystallography Open Database, with 18 atoms in the primitive cell.", "A method without structure_from relaxed the crystal itself. Its time sums all of its runs on this crystal, with any search of magnetic orders. A method with structure_from starts from that ground state, whose runs its time leaves out, and so does one with relaxed_again_from, which then relaxes the crystal by its own method. Runs on elements and free atoms, which many crystals share, are mostly left out too. Machines differ, so like runs' times can differ severalfold. K-points are counted before symmetry."], "measured": [{"quantity": "volume", "value": 11.19, "conditions": "at an unlisted temperature", "source": "Ercit et al., The Canadian Mineralogist, 2002; COD 9004697"}, {"quantity": "a", "value": 4.664, "conditions": "at an unlisted temperature", "source": "Ercit et al., The Canadian Mineralogist, 2002; COD 9004697"}, {"quantity": "c", "value": 9.263, "conditions": "at an unlisted temperature", "source": "Ercit et al., The Canadian Mineralogist, 2002; COD 9004697"}], "calculated": {"the local density approximation": [{"method": "LDA", "program": "our DFT code", "values": {"volume": 11.08, "a": 4.641, "c": 9.26}, "minus_measured": {"volume": -0.11, "a": -0.023, "c": -0.003}, "volume_above_measured_percent": -1.0, "vCPU_hours": 0.054, "longest_run": "Our DFT code, LDA single point (18 atoms, 192 k-points): 12 s on 4 vCPUs (Intel Xeon)"}], "GGAs": [{"method": "AM05", "program": "VASP 6.6.1", "values": {"volume": 11.46, "a": 4.704, "c": 9.326}, "minus_measured": {"volume": 0.27, "a": 0.04, "c": 0.063}, "volume_above_measured_percent": 2.4}, {"method": "BLYP", "program": "our DFT code", "values": {"volume": 12.2, "a": 4.806, "c": 9.507}, "minus_measured": {"volume": 1.01, "a": 0.142, "c": 0.244}, "volume_above_measured_percent": 9.0, "vCPU_hours": 0.11, "longest_run": "Our DFT code, BLYP single point (18 atoms, 256 k-points): 17 s on 4 vCPUs (Intel Xeon)"}, {"method": "PBE", "program": "VASP 6.6.1", "values": {"volume": 11.85, "a": 4.757, "c": 9.424}, "minus_measured": {"volume": 0.66, "a": 0.093, "c": 0.161}, "volume_above_measured_percent": 5.8}, {"method": "PBE", "program": "our DFT code", "values": {"volume": 11.82, "a": 4.754, "c": 9.416}, "minus_measured": {"volume": 0.63, "a": 0.09, "c": 0.153}, "volume_above_measured_percent": 5.6, "vCPU_hours": 0.093, "longest_run": "Our DFT code, PBE single point with band energies (18 atoms, 100 k-points, bands at 65 k-points): 17 s on 4 vCPUs (Intel Xeon)"}, {"method": "PBEsol", "program": "our DFT code", "values": {"volume": 11.41, "a": 4.692, "c": 9.33}, "minus_measured": {"volume": 0.22, "a": 0.028, "c": 0.067}, "volume_above_measured_percent": 1.9, "vCPU_hours": 0.083, "longest_run": "Our DFT code, PBEsol single point with band energies (18 atoms, 128 k-points, bands at 65 k-points): 18 s on 4 vCPUs (Intel Xeon)"}, {"method": "PBEsol", "program": "VASP 6.6.1", "values": {"volume": 11.44, "a": 4.696, "c": 9.335}, "minus_measured": {"volume": 0.25, "a": 0.032, "c": 0.072}, "volume_above_measured_percent": 2.2}, {"method": "revPBE", "program": "our DFT code", "values": {"volume": 12.06, "a": 4.792, "c": 9.451}, "minus_measured": {"volume": 0.87, "a": 0.128, "c": 0.188}, "volume_above_measured_percent": 7.7, "vCPU_hours": 0.097, "longest_run": "Our DFT code, revPBE single point (18 atoms, 256 k-points): 16 s on 4 vCPUs (Intel Xeon)"}, {"method": "RPBE", "program": "our DFT code", "values": {"volume": 12.14, "a": 4.806, "c": 9.465}, "minus_measured": {"volume": 0.95, "a": 0.142, "c": 0.202}, "volume_above_measured_percent": 8.5, "vCPU_hours": 0.098, "longest_run": "Our DFT code, RPBE single point (18 atoms, 256 k-points): 16 s on 4 vCPUs (Intel Xeon)"}], "GGAs with dispersion forces": [{"method": "BEEF-vdW", "program": "VASP 6.6.1", "values": {"volume": 11.94, "a": 4.768, "c": 9.455}, "minus_measured": {"volume": 0.75, "a": 0.104, "c": 0.192}, "volume_above_measured_percent": 6.7}, {"method": "optB86b-vdW", "program": "VASP 6.6.1", "values": {"volume": 11.6, "a": 4.714, "c": 9.394}, "minus_measured": {"volume": 0.41, "a": 0.05, "c": 0.131}, "volume_above_measured_percent": 3.6}, {"method": "optB88-vdW", "program": "VASP 6.6.1", "values": {"volume": 11.71, "a": 4.728, "c": 9.427}, "minus_measured": {"volume": 0.52, "a": 0.064, "c": 0.164}, "volume_above_measured_percent": 4.6}, {"method": "PBE+D3", "program": "our DFT code", "values": {"volume": 11.59, "a": 4.713, "c": 9.387}, "minus_measured": {"volume": 0.4, "a": 0.049, "c": 0.124}, "volume_above_measured_percent": 3.5, "vCPU_hours": 0.091, "longest_run": "Our DFT code, PBE+D3 single point (18 atoms, 256 k-points): 17 s on 4 vCPUs (Intel Xeon)"}, {"method": "rev-vdW-DF2", "program": "VASP 6.6.1", "values": {"volume": 11.63, "a": 4.718, "c": 9.403}, "minus_measured": {"volume": 0.44, "a": 0.054, "c": 0.14}, "volume_above_measured_percent": 3.9}, {"method": "revPBE+D3", "program": "our DFT code", "values": {"volume": 11.57, "a": 4.708, "c": 9.392}, "minus_measured": {"volume": 0.38, "a": 0.044, "c": 0.129}, "volume_above_measured_percent": 3.3, "vCPU_hours": 0.099, "longest_run": "Our DFT code, revPBE+D3 single point (18 atoms, 256 k-points): 16 s on 4 vCPUs (Intel Xeon)"}, {"method": "rVV10", "program": "VASP 6.6.1", "values": {"volume": 11.98, "a": 4.762, "c": 9.511}, "minus_measured": {"volume": 0.79, "a": 0.098, "c": 0.248}, "volume_above_measured_percent": 7.1}, {"method": "vdW-DF-cx", "program": "VASP 6.6.1", "values": {"volume": 11.5, "a": 4.7, "c": 9.367}, "minus_measured": {"volume": 0.31, "a": 0.036, "c": 0.104}, "volume_above_measured_percent": 2.7}, {"method": "vdW-DF2", "program": "VASP 6.6.1", "values": {"volume": 12.46, "a": 4.827, "c": 9.625}, "minus_measured": {"volume": 1.27, "a": 0.163, "c": 0.362}, "volume_above_measured_percent": 11.3}, {"method": "vdW-DF3-opt2", "program": "VASP 6.6.1", "values": {"volume": 11.58, "a": 4.711, "c": 9.397}, "minus_measured": {"volume": 0.39, "a": 0.047, "c": 0.134}, "volume_above_measured_percent": 3.5}], "meta-GGAs": [{"method": "LAK", "program": "VASP 6.6.1", "values": {"volume": 11.59, "a": 4.717, "c": 9.377}, "minus_measured": {"volume": 0.4, "a": 0.053, "c": 0.114}, "volume_above_measured_percent": 3.6}, {"method": "MS2", "program": "VASP 6.6.1", "values": {"volume": 11.36, "a": 4.688, "c": 9.306}, "minus_measured": {"volume": 0.17, "a": 0.024, "c": 0.043}, "volume_above_measured_percent": 1.5, "notes_on_the_results": {"notes": ["With the PAW file Sb_sv_GW, MS2's forces can be rough on this run's grid, so the atoms' positions and the cell may be slightly off, and with them the gap and its edges' k-points."]}}, {"method": "revTPSS", "program": "VASP 6.6.1", "values": {"volume": 11.53, "a": 4.709, "c": 9.359}, "minus_measured": {"volume": 0.34, "a": 0.045, "c": 0.096}, "volume_above_measured_percent": 3.0}, {"method": "r²SCAN", "program": "our DFT code", "values": {"volume": 11.32, "a": 4.682, "c": 9.294}, "minus_measured": {"volume": 0.13, "a": 0.018, "c": 0.031}, "volume_above_measured_percent": 1.1, "vCPU_hours": 0.089, "longest_run": "Our DFT code, r²SCAN single point (18 atoms, 75 k-points, spin-polarised): 18 s on 4 vCPUs (AMD EPYC)"}, {"method": "r²SCAN", "program": "VASP 6.6.1", "values": {"volume": 11.36, "a": 4.688, "c": 9.306}, "minus_measured": {"volume": 0.17, "a": 0.024, "c": 0.043}, "volume_above_measured_percent": 1.5}, {"method": "r²SCAN", "program": "ABINIT 10.8.3", "values": {"volume": 11.28, "a": 4.676, "c": 9.283}, "minus_measured": {"volume": 0.09, "a": 0.012, "c": 0.02}, "volume_above_measured_percent": 0.8}, {"method": "r²SCAN+D3", "program": "our DFT code", "values": {"volume": 11.22, "a": 4.667, "c": 9.277}, "minus_measured": {"volume": 0.03, "a": 0.003, "c": 0.014}, "volume_above_measured_percent": 0.3, "vCPU_hours": 0.069, "longest_run": "Our DFT code, r²SCAN+D3 single point (18 atoms, 192 k-points): 15 s on 4 vCPUs (Intel Xeon)"}, {"method": "r²SCAN+D4", "program": "our DFT code", "values": {"volume": 11.23, "a": 4.668, "c": 9.279}, "minus_measured": {"volume": 0.04, "a": 0.004, "c": 0.016}, "volume_above_measured_percent": 0.4, "vCPU_hours": 0.1, "longest_run": "Our DFT code, r²SCAN+D4 single point (18 atoms, 75 k-points, spin-polarised): 18 s on 4 vCPUs (Intel Xeon)"}, {"method": "r²SCAN+rVV10", "program": "our DFT code", "values": {"volume": 11.23, "a": 4.666, "c": 9.285}, "minus_measured": {"volume": 0.04, "a": 0.002, "c": 0.022}, "volume_above_measured_percent": 0.3, "vCPU_hours": 0.088, "longest_run": "Our DFT code, r²SCAN+rVV10 single point (18 atoms, 192 k-points): 15 s on 4 vCPUs (Intel Xeon)"}, {"method": "SCAN", "program": "VASP 6.6.1", "values": {"volume": 11.31, "a": 4.681, "c": 9.295}, "minus_measured": {"volume": 0.12, "a": 0.017, "c": 0.032}, "volume_above_measured_percent": 1.1}], "hybrid functionals": [{"method": "B3LYP", "program": "our DFT code", "values": {"volume": 11.61, "a": 4.726, "c": 9.355}, "minus_measured": {"volume": 0.42, "a": 0.062, "c": 0.092}, "volume_above_measured_percent": 3.7, "vCPU_hours": 0.41, "longest_run": "Our DFT code, B3LYP relaxation (18 atoms, 32 k-points, 5 steps): 34 s on 16 vCPUs (AMD EPYC)"}, {"method": "HSE06", "program": "our DFT code", "values": {"volume": 11.29, "a": 4.683, "c": 9.265}, "minus_measured": {"volume": 0.1, "a": 0.019, "c": 0.002}, "volume_above_measured_percent": 0.8, "vCPU_hours": 0.46, "longest_run": "Our DFT code, HSE06 relaxation (18 atoms, 32 k-points, 5 steps): 39 s on 16 vCPUs (AMD EPYC)"}, {"method": "HSE06", "program": "VASP 6.6.1", "values": {"volume": 11.31, "a": 4.686, "c": 9.272}, "minus_measured": {"volume": 0.12, "a": 0.022, "c": 0.009}, "volume_above_measured_percent": 1.0}, {"method": "HSE06+D3", "program": "our DFT code", "values": {"volume": 11.06, "a": 4.646, "c": 9.226}, "minus_measured": {"volume": -0.13, "a": -0.018, "c": -0.037}, "volume_above_measured_percent": -1.2, "vCPU_hours": 0.38, "longest_run": "Our DFT code, HSE06+D3 relaxation (18 atoms, 32 k-points, 6 steps): 46 s on 16 vCPUs (AMD EPYC)"}, {"method": "HSEsol", "program": "our DFT code", "values": {"volume": 11.03, "a": 4.643, "c": 9.212}, "minus_measured": {"volume": -0.16, "a": -0.021, "c": -0.051}, "volume_above_measured_percent": -1.5, "vCPU_hours": 0.68, "longest_run": "Our DFT code, HSEsol relaxation (18 atoms, 32 k-points, 5 steps): 85 s on 16 vCPUs (AMD EPYC)"}, {"method": "PBE0", "program": "our DFT code", "values": {"volume": 11.28, "a": 4.681, "c": 9.265}, "minus_measured": {"volume": 0.09, "a": 0.017, "c": 0.002}, "volume_above_measured_percent": 0.7, "vCPU_hours": 0.4, "longest_run": "Our DFT code, PBE0 relaxation (18 atoms, 32 k-points, 5 steps): 46 s on 16 vCPUs (AMD EPYC)"}, {"method": "r²SCAN0", "program": "our DFT code", "values": {"volume": 11.03, "a": 4.644, "c": 9.205}, "minus_measured": {"volume": -0.16, "a": -0.02, "c": -0.058}, "volume_above_measured_percent": -1.5, "vCPU_hours": 0.35, "longest_run": "Our DFT code, r²SCAN0 relaxation (18 atoms, 32 k-points, 6 steps): 32 s on 16 vCPUs (AMD EPYC)"}, {"method": "r²SCANh", "program": "our DFT code", "values": {"volume": 11.19, "a": 4.666, "c": 9.253}, "minus_measured": {"volume": 0.0, "a": 0.002, "c": -0.01}, "volume_above_measured_percent": 0.0, "vCPU_hours": 0.24, "H100_GPU_hours": 0.0014, "longest_run": "Our DFT code, r²SCANh single point with band energies (18 atoms, 75 k-points, bands at 2 k-points): 36 s on 16 vCPUs (AMD EPYC)"}]}, "without_a_value": [{"methods": ["r²SCAN-L in VASP"], "why": "Our set-up doesn't run it."}, {"methods": ["OFR2 in VASP"], "why": "Our set-up doesn't run it."}]}